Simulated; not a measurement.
{"formula": "PtSe2", "space_group": "P-3m1", "property": "cell", "units": {"volume": "Å³ per atom", "a": "Å", "c": "Å"}, "notes": ["The measured volume is a single paper's, mostly at room temperature, and other papers' can differ from it by 1 or 2%.", "A calculated cell leaves out zero-point and thermal expansion, unless its method names them.", "The starting structure is a measured one from the Crystallography Open Database, with 3 atoms in the primitive cell.", "A method without structure_from relaxed the crystal itself. Its time sums all of its runs on this crystal, with any search of magnetic orders. A method with structure_from starts from that ground state, whose runs its time leaves out, and so does one with relaxed_again_from, which then relaxes the crystal by its own method. Runs on elements and free atoms, which many crystals share, are mostly left out too. Machines differ, so like runs' times can differ severalfold. K-points are counted before symmetry."], "caution": "Some of these results are doubtful; see the notes after them.", "measured": [{"quantity": "volume", "value": 20.38, "conditions": "at an unlisted temperature", "source": "Zeitschrift für Physikalische Chemie, Abteilung B: Chemie der Elementarprozesse, Aufbau der Materie 2, 349, 1929; COD 1539198", "remark": "Cells that old were often given in kX units, and so may be 0.2% too short."}, {"quantity": "a", "value": 3.731, "conditions": "at an unlisted temperature", "source": "Zeitschrift für Physikalische Chemie, Abteilung B: Chemie der Elementarprozesse, Aufbau der Materie 2, 349, 1929; COD 1539198"}, {"quantity": "c", "value": 5.072, "conditions": "at an unlisted temperature", "source": "Zeitschrift für Physikalische Chemie, Abteilung B: Chemie der Elementarprozesse, Aufbau der Materie 2, 349, 1929; COD 1539198"}], "calculated": {"the local density approximation": [{"method": "LDA", "program": "our DFT code", "values": {"volume": 19.26, "a": 3.742, "c": 4.767}, "minus_measured": {"volume": -1.12, "a": 0.011, "c": -0.305}, "volume_above_measured_percent": -5.5, "vCPU_hours": 0.074, "longest_run": "Our DFT code, LDA relaxation (3 atoms, 3,888 k-points, 5 steps): 27 s on 4 vCPUs (AMD EPYC)"}], "GGAs": [{"method": "BLYP", "program": "our DFT code", "caution": "Some of these results are doubtful; see the notes after them.", "values": {"volume": 45.96}, "minus_measured": {"volume": 25.58}, "volume_above_measured_percent": 125.5, "vCPU_hours": 0.098, "longest_run": "Our DFT code, BLYP relaxation (3 atoms, 400 k-points, 19 steps): 38 s on 4 vCPUs (AMD EPYC)"}, {"method": "PBE", "program": "VASP 6.6.1", "caution": "Some of these results are doubtful; see the notes after them.", "values": {"volume": 26.53, "a": 3.752, "c": 6.528}, "minus_measured": {"volume": 6.15, "a": 0.021, "c": 1.456}, "volume_above_measured_percent": 30.2}, {"method": "PBE", "program": "our DFT code", "caution": "Some of these results are doubtful; see the notes after them.", "values": {"volume": 26.4, "a": 3.751, "c": 6.499}, "minus_measured": {"volume": 6.02, "a": 0.02, "c": 1.427}, "volume_above_measured_percent": 29.5, "vCPU_hours": 0.059, "longest_run": "Our DFT code, PBE relaxation (3 atoms, 288 k-points, 15 steps): 21 s on 4 vCPUs (AMD EPYC)"}, {"method": "PBEsol", "program": "our DFT code", "values": {"volume": 19.87, "a": 3.76, "c": 4.869}, "minus_measured": {"volume": -0.51, "a": 0.029, "c": -0.203}, "volume_above_measured_percent": -2.5, "vCPU_hours": 0.083, "longest_run": "Our DFT code, PBEsol relaxation (3 atoms, 3,888 k-points, 5 steps): 28 s on 4 vCPUs (AMD EPYC)"}, {"method": "PBEsol", "program": "VASP 6.6.1", "values": {"volume": 19.83, "a": 3.763, "c": 4.85}, "minus_measured": {"volume": -0.55, "a": 0.032, "c": -0.222}, "volume_above_measured_percent": -2.7}, {"method": "revPBE", "program": "our DFT code", "caution": "Some of these results are doubtful; see the notes after them.", "values": {"volume": 35.84}, "minus_measured": {"volume": 15.46}, "volume_above_measured_percent": 75.8, "vCPU_hours": 0.061, "longest_run": "Our DFT code, revPBE relaxation (3 atoms, 288 k-points, 27 steps): 33 s on 4 vCPUs (AMD EPYC)"}, {"method": "RPBE", "program": "our DFT code", "caution": "Some of these results are doubtful; see the notes after them.", "values": {"volume": 32.76}, "minus_measured": {"volume": 12.38}, "volume_above_measured_percent": 60.7, "vCPU_hours": 0.06, "longest_run": "Our DFT code, RPBE relaxation (3 atoms, 288 k-points, 22 steps): 40 s on 4 vCPUs (AMD EPYC)"}], "GGAs with dispersion forces": [{"method": "BEEF-vdW", "program": "VASP 6.6.1", "values": {"volume": 24.61, "a": 3.771, "c": 5.994}, "minus_measured": {"volume": 4.23, "a": 0.04, "c": 0.922}, "volume_above_measured_percent": 20.8}, {"method": "optB86b-vdW", "program": "VASP 6.6.1", "values": {"volume": 20.6, "a": 3.781, "c": 4.99}, "minus_measured": {"volume": 0.22, "a": 0.05, "c": -0.082}, "volume_above_measured_percent": 1.0}, {"method": "optB88-vdW", "program": "VASP 6.6.1", "values": {"volume": 21.35, "a": 3.796, "c": 5.133}, "minus_measured": {"volume": 0.97, "a": 0.065, "c": 0.061}, "volume_above_measured_percent": 4.8}, {"method": "PBE+D3", "program": "our DFT code", "values": {"volume": 19.82, "a": 3.772, "c": 4.826}, "minus_measured": {"volume": -0.56, "a": 0.041, "c": -0.246}, "volume_above_measured_percent": -2.8, "vCPU_hours": 0.081, "longest_run": "Our DFT code, PBE+D3 relaxation (3 atoms, 3,888 k-points, 5 steps): 28 s on 4 vCPUs (AMD EPYC)"}, {"method": "rev-vdW-DF2", "program": "VASP 6.6.1", "values": {"volume": 20.61, "a": 3.784, "c": 4.987}, "minus_measured": {"volume": 0.23, "a": 0.053, "c": -0.085}, "volume_above_measured_percent": 1.1}, {"method": "revPBE+D3", "program": "our DFT code", "values": {"volume": 19.1, "a": 3.759, "c": 4.684}, "minus_measured": {"volume": -1.28, "a": 0.028, "c": -0.388}, "volume_above_measured_percent": -6.3, "vCPU_hours": 0.087, "longest_run": "Our DFT code, revPBE+D3 relaxation (3 atoms, 3,888 k-points, 5 steps): 31 s on 4 vCPUs (AMD EPYC)"}, {"method": "rVV10", "program": "VASP 6.6.1", "values": {"volume": 21.91, "a": 3.833, "c": 5.168}, "minus_measured": {"volume": 1.53, "a": 0.102, "c": 0.096}, "volume_above_measured_percent": 7.5}, {"method": "vdW-DF-cx", "program": "VASP 6.6.1", "values": {"volume": 20.0, "a": 3.772, "c": 4.87}, "minus_measured": {"volume": -0.38, "a": 0.041, "c": -0.202}, "volume_above_measured_percent": -1.9}, {"method": "vdW-DF2", "program": "VASP 6.6.1", "values": {"volume": 24.72, "a": 3.877, "c": 5.697}, "minus_measured": {"volume": 4.34, "a": 0.146, "c": 0.625}, "volume_above_measured_percent": 21.3}, {"method": "vdW-DF3-opt2", "program": "VASP 6.6.1", "values": {"volume": 20.42, "a": 3.783, "c": 4.943}, "minus_measured": {"volume": 0.04, "a": 0.052, "c": -0.129}, "volume_above_measured_percent": 0.2}], "meta-GGAs": [{"method": "LAK", "program": "VASP 6.6.1", "values": {"volume": 24.1, "a": 3.764, "c": 5.893}, "minus_measured": {"volume": 3.72, "a": 0.033, "c": 0.821}, "volume_above_measured_percent": 18.2}, {"method": "MS2", "program": "VASP 6.6.1", "values": {"volume": 23.58, "a": 3.698, "c": 5.974}, "minus_measured": {"volume": 3.2, "a": -0.033, "c": 0.902}, "volume_above_measured_percent": 15.7}, {"method": "OFR2", "program": "VASP 6.6.1", "values": {"volume": 20.97, "a": 3.734, "c": 5.209}, "minus_measured": {"volume": 0.59, "a": 0.003, "c": 0.137}, "volume_above_measured_percent": 2.9}, {"method": "revTPSS", "program": "VASP 6.6.1", "values": {"volume": 21.38, "a": 3.733, "c": 5.313}, "minus_measured": {"volume": 1.0, "a": 0.002, "c": 0.241}, "volume_above_measured_percent": 4.9}, {"method": "r²SCAN", "program": "our DFT code", "values": {"volume": 23.26, "a": 3.717, "c": 5.831}, "minus_measured": {"volume": 2.88, "a": -0.014, "c": 0.759}, "volume_above_measured_percent": 14.1, "vCPU_hours": 0.077, "longest_run": "Our DFT code, r²SCAN relaxation (3 atoms, 288 k-points, 10 steps): 23 s on 4 vCPUs (AMD EPYC)"}, {"method": "r²SCAN", "program": "VASP 6.6.1", "values": {"volume": 23.27, "a": 3.715, "c": 5.84}, "minus_measured": {"volume": 2.89, "a": -0.016, "c": 0.768}, "volume_above_measured_percent": 14.2}, {"method": "r²SCAN", "program": "ABINIT 10.8.3", "values": {"volume": 23.16, "a": 3.721, "c": 5.793}, "minus_measured": {"volume": 2.78, "a": -0.01, "c": 0.721}, "volume_above_measured_percent": 13.6}, {"method": "r²SCAN+D3", "program": "our DFT code", "values": {"volume": 21.02, "a": 3.729, "c": 5.235}, "minus_measured": {"volume": 0.64, "a": -0.002, "c": 0.163}, "volume_above_measured_percent": 3.1, "vCPU_hours": 0.2, "longest_run": "Our DFT code, r²SCAN+D3 relaxation (3 atoms, 700 k-points, 8 steps): 21 s on 4 vCPUs (AMD EPYC)"}, {"method": "r²SCAN+D4", "program": "our DFT code", "values": {"volume": 21.56, "a": 3.725, "c": 5.384}, "minus_measured": {"volume": 1.18, "a": -0.006, "c": 0.312}, "volume_above_measured_percent": 5.8, "vCPU_hours": 0.22, "longest_run": "Our DFT code, r²SCAN+D4 relaxation (3 atoms, 4,212 k-points, 5 steps): 30 s on 16 vCPUs (Intel Xeon)"}, {"method": "r²SCAN+rVV10", "program": "our DFT code", "values": {"volume": 21.16, "a": 3.729, "c": 5.271}, "minus_measured": {"volume": 0.78, "a": -0.002, "c": 0.199}, "volume_above_measured_percent": 3.8, "vCPU_hours": 0.24, "longest_run": "Our DFT code, r²SCAN+rVV10 relaxation (3 atoms, 288 k-points, 11 steps): 46 s on 4 vCPUs (Intel Xeon)"}, {"method": "r²SCAN-L", "program": "VASP 6.6.1", "values": {"volume": 23.27, "a": 3.737, "c": 5.771}, "minus_measured": {"volume": 2.89, "a": 0.006, "c": 0.699}, "volume_above_measured_percent": 14.2}, {"method": "SCAN", "program": "VASP 6.6.1", "values": {"volume": 22.88, "a": 3.697, "c": 5.797}, "minus_measured": {"volume": 2.5, "a": -0.034, "c": 0.725}, "volume_above_measured_percent": 12.2}], "hybrid functionals": [{"method": "B3LYP", "program": "our DFT code", "caution": "Some of these results are doubtful; see the notes after them.", "values": {"volume": 40.32}, "minus_measured": {"volume": 19.94}, "volume_above_measured_percent": 97.8, "vCPU_hours": 3.1, "longest_run": "Our DFT code, B3LYP relaxation (3 atoms, 144 k-points, 29 steps): 9.8 min on 16 vCPUs (AMD EPYC)"}, {"method": "HSE06", "program": "our DFT code", "caution": "Some of these results are doubtful; see the notes after them.", "values": {"volume": 25.93, "a": 3.696, "c": 6.577}, "minus_measured": {"volume": 5.55, "a": -0.035, "c": 1.505}, "volume_above_measured_percent": 27.2, "vCPU_hours": 1.2, "longest_run": "Our DFT code, HSE06 single point with band energies (3 atoms, 243 k-points, bands at 3 k-points): 71 s on 16 vCPUs (Intel Xeon)"}, {"method": "HSE06", "program": "VASP 6.6.1", "caution": "Some of these results are doubtful; see the notes after them.", "values": {"volume": 25.39, "a": 3.684, "c": 6.48}, "minus_measured": {"volume": 5.01, "a": -0.047, "c": 1.408}, "volume_above_measured_percent": 24.6}, {"method": "HSE06+D3", "program": "our DFT code", "values": {"volume": 19.07, "a": 3.717, "c": 4.782}, "minus_measured": {"volume": -1.31, "a": -0.014, "c": -0.29}, "volume_above_measured_percent": -6.4, "vCPU_hours": 2.2, "longest_run": "Our DFT code, HSE06+D3 relaxation (3 atoms, 450 k-points, 8 steps): 3.0 min on 16 vCPUs (AMD EPYC)"}, {"method": "HSEsol", "program": "our DFT code", "values": {"volume": 21.19, "a": 3.694, "c": 5.378}, "minus_measured": {"volume": 0.81, "a": -0.037, "c": 0.306}, "volume_above_measured_percent": 4.0, "vCPU_hours": 1.4, "longest_run": "Our DFT code, HSEsol relaxation (3 atoms, 144 k-points, 9 steps): 74 s on 16 vCPUs (AMD EPYC)"}, {"method": "PBE0", "program": "our DFT code", "caution": "Some of these results are doubtful; see the notes after them.", "values": {"volume": 26.12, "a": 3.694, "c": 6.632}, "minus_measured": {"volume": 5.74, "a": -0.037, "c": 1.56}, "volume_above_measured_percent": 28.2, "vCPU_hours": 1.3, "longest_run": "Our DFT code, PBE0 relaxation (3 atoms, 144 k-points, 11 steps): 2.7 min on 16 vCPUs (Intel Xeon)"}, {"method": "r²SCAN0", "program": "our DFT code", "caution": "Some of these results are doubtful; see the notes after them.", "values": {"volume": 23.55, "a": 3.677, "c": 6.034}, "minus_measured": {"volume": 3.17, "a": -0.054, "c": 0.962}, "volume_above_measured_percent": 15.5, "vCPU_hours": 0.87, "longest_run": "Our DFT code, r²SCAN0 relaxation (3 atoms, 144 k-points, 8 steps): 60 s on 16 vCPUs (AMD EPYC)"}, {"method": "r²SCANh", "program": "our DFT code", "values": {"volume": 23.39, "a": 3.7, "c": 5.917}, "minus_measured": {"volume": 3.01, "a": -0.031, "c": 0.845}, "volume_above_measured_percent": 14.8, "vCPU_hours": 0.82, "longest_run": "Our DFT code, r²SCANh single point (3 atoms, 144 k-points, spin-polarised): 54 s on 16 vCPUs (Intel Xeon)"}]}, "without_a_value": [{"methods": ["AM05 in VASP"], "why": "It gave no result. The electrons did not reach self-consistency."}], "notes_on_the_results": {"notes_on_several_methods": [{"methods": ["BLYP", "PBE", "revPBE", "RPBE", "B3LYP", "HSE06", "PBE0", "r²SCAN0"], "note": "Its relaxation moved far from the starting structure, so its bonding may differ from the real crystal's."}, {"methods": ["BLYP", "PBE", "revPBE", "RPBE", "B3LYP", "HSE06", "PBE0"], "note": "Its layers, chains or molecules are all but unbound in this functional, so its volume probably depends on where the relaxation stopped."}]}}